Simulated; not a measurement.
{"formula": "CaPtO3", "space_group": "Cmcm", "property": "cell", "units": {"volume": "Å³ per atom", "a": "Å", "b": "Å", "c": "Å"}, "notes": ["The measured volume is a single paper's, mostly at room temperature, and other papers' can differ from it by 1 or 2%.", "A calculated cell leaves out zero-point and thermal expansion, unless its method names them.", "The starting structure is a measured one from the Crystallography Open Database, with 10 atoms in the primitive cell.", "A method without structure_from relaxed the crystal itself. Its time sums all of its runs on this crystal, with any search of magnetic orders. A method with structure_from starts from that ground state, whose runs its time leaves out, and so does one with relaxed_again_from, which then relaxes the crystal by its own method. Runs on elements and free atoms, which many crystals share, are mostly left out too. Machines differ, so like runs' times can differ severalfold. K-points are counted before symmetry."], "measured": [{"quantity": "volume", "value": 11.4, "conditions": "at an unlisted temperature", "source": "Ohgushi et al., Physics and Chemistry of Minerals, 2008; COD 9010961"}, {"quantity": "a", "value": 3.126, "conditions": "at an unlisted temperature", "source": "Ohgushi et al., Physics and Chemistry of Minerals, 2008; COD 9010961"}, {"quantity": "b", "value": 9.92, "conditions": "at an unlisted temperature", "source": "Ohgushi et al., Physics and Chemistry of Minerals, 2008; COD 9010961"}, {"quantity": "c", "value": 7.351, "conditions": "at an unlisted temperature", "source": "Ohgushi et al., Physics and Chemistry of Minerals, 2008; COD 9010961"}], "calculated": {"the local density approximation": [{"method": "LDA", "program": "our DFT code", "values": {"volume": 10.92, "a": 3.11, "b": 9.697, "c": 7.241}, "minus_measured": {"volume": -0.48, "a": -0.016, "b": -0.223, "c": -0.11}, "volume_above_measured_percent": -4.2, "vCPU_hours": 0.034, "longest_run": "Our DFT code, LDA relaxation (10 atoms, 96 k-points, 6 steps): 6 s on 4 vCPUs (AMD EPYC)"}], "GGAs": [{"method": "AM05", "program": "VASP 6.6.1", "values": {"volume": 11.33, "a": 3.142, "b": 9.839, "c": 7.328}, "minus_measured": {"volume": -0.07, "a": 0.016, "b": -0.081, "c": -0.023}, "volume_above_measured_percent": -0.6}, {"method": "BLYP", "program": "our DFT code", "values": {"volume": 12.23, "a": 3.219, "b": 10.133, "c": 7.5}, "minus_measured": {"volume": 0.83, "a": 0.093, "b": 0.213, "c": 0.149}, "volume_above_measured_percent": 7.3, "vCPU_hours": 0.03, "longest_run": "Our DFT code, BLYP relaxation (10 atoms, 96 k-points, 7 steps): 6 s on 4 vCPUs (AMD EPYC)"}, {"method": "PBE", "program": "our DFT code", "values": {"volume": 11.78, "a": 3.179, "b": 9.987, "c": 7.417}, "minus_measured": {"volume": 0.38, "a": 0.053, "b": 0.067, "c": 0.066}, "volume_above_measured_percent": 3.3, "vCPU_hours": 0.036, "longest_run": "Our DFT code, PBE single point with band energies (10 atoms, 96 k-points, bands at 101 k-points): 9 s on 4 vCPUs (AMD EPYC)"}, {"method": "PBEsol", "program": "our DFT code", "values": {"volume": 11.28, "a": 3.14, "b": 9.82, "c": 7.319}, "minus_measured": {"volume": -0.12, "a": 0.014, "b": -0.1, "c": -0.032}, "volume_above_measured_percent": -1.0, "vCPU_hours": 0.031, "longest_run": "Our DFT code, PBEsol single point (10 atoms, 96 k-points, spin-polarised): 6 s on 4 vCPUs (AMD EPYC)"}, {"method": "revPBE", "program": "our DFT code", "values": {"volume": 12.06, "a": 3.201, "b": 10.082, "c": 7.472}, "minus_measured": {"volume": 0.66, "a": 0.075, "b": 0.162, "c": 0.121}, "volume_above_measured_percent": 5.8, "vCPU_hours": 0.03, "longest_run": "Our DFT code, revPBE relaxation (10 atoms, 96 k-points, 7 steps): 6 s on 4 vCPUs (AMD EPYC)"}, {"method": "RPBE", "program": "our DFT code", "values": {"volume": 12.16, "a": 3.209, "b": 10.114, "c": 7.494}, "minus_measured": {"volume": 0.76, "a": 0.083, "b": 0.194, "c": 0.143}, "volume_above_measured_percent": 6.7, "vCPU_hours": 0.038, "longest_run": "Our DFT code, RPBE single point with band energies (10 atoms, 96 k-points, bands at 101 k-points): 9 s on 4 vCPUs (AMD EPYC)"}, {"method": "PBEsol, at 300 K with vibrations, on the crystal relaxed again in that", "program": "Our DFT code; the learned potential PET-OMAD; the learned potential PET-MAD; the learned potential PET-OMat", "relaxed_again_from": "r²SCAN", "calculation": "quasi-harmonic phonons", "notes": ["Learned potentials only chose its wavevectors and screened its stability."], "values": {"volume": 11.41}, "details": {"volume": "and 11.28 without them"}, "minus_measured": {"volume": 0.01}, "vCPU_hours": 1.7, "longest_run": "Our DFT code, PBEsol single point (20 atoms, 120 k-points): 28 s on 16 vCPUs (AMD EPYC)"}], "GGAs with dispersion forces": [{"method": "BEEF-vdW", "program": "VASP 6.6.1", "values": {"volume": 11.97, "a": 3.193, "b": 10.047, "c": 7.462}, "minus_measured": {"volume": 0.57, "a": 0.067, "b": 0.127, "c": 0.111}, "volume_above_measured_percent": 5.0}, {"method": "optB86b-vdW", "program": "VASP 6.6.1", "values": {"volume": 11.48, "a": 3.158, "b": 9.86, "c": 7.372}, "minus_measured": {"volume": 0.08, "a": 0.032, "b": -0.06, "c": 0.021}, "volume_above_measured_percent": 0.7}, {"method": "optB88-vdW", "program": "VASP 6.6.1", "values": {"volume": 11.62, "a": 3.171, "b": 9.909, "c": 7.399}, "minus_measured": {"volume": 0.22, "a": 0.045, "b": -0.011, "c": 0.048}, "volume_above_measured_percent": 2.0}, {"method": "PBE+D3", "program": "our DFT code", "values": {"volume": 11.48, "a": 3.157, "b": 9.875, "c": 7.366}, "minus_measured": {"volume": 0.08, "a": 0.031, "b": -0.045, "c": 0.015}, "volume_above_measured_percent": 0.7, "vCPU_hours": 0.038, "longest_run": "Our DFT code, PBE+D3 single point with band energies (10 atoms, 96 k-points, bands at 101 k-points): 9 s on 4 vCPUs (AMD EPYC)"}, {"method": "rev-vdW-DF2", "program": "VASP 6.6.1", "values": {"volume": 11.51, "a": 3.161, "b": 9.874, "c": 7.374}, "minus_measured": {"volume": 0.11, "a": 0.035, "b": -0.046, "c": 0.023}, "volume_above_measured_percent": 1.0}, {"method": "revPBE+D3", "program": "our DFT code", "values": {"volume": 11.46, "a": 3.155, "b": 9.861, "c": 7.371}, "minus_measured": {"volume": 0.06, "a": 0.029, "b": -0.059, "c": 0.02}, "volume_above_measured_percent": 0.6, "vCPU_hours": 0.037, "longest_run": "Our DFT code, revPBE+D3 relaxation (10 atoms, 96 k-points, 6 steps): 7 s on 4 vCPUs (AMD EPYC)"}, {"method": "rVV10", "program": "VASP 6.6.1", "values": {"volume": 11.89, "a": 3.198, "b": 9.982, "c": 7.449}, "minus_measured": {"volume": 0.49, "a": 0.072, "b": 0.062, "c": 0.098}, "volume_above_measured_percent": 4.3}, {"method": "vdW-DF-cx", "program": "VASP 6.6.1", "values": {"volume": 11.36, "a": 3.148, "b": 9.819, "c": 7.349}, "minus_measured": {"volume": -0.04, "a": 0.022, "b": -0.101, "c": -0.002}, "volume_above_measured_percent": -0.4}, {"method": "vdW-DF2", "program": "VASP 6.6.1", "values": {"volume": 12.46, "a": 3.243, "b": 10.172, "c": 7.552}, "minus_measured": {"volume": 1.06, "a": 0.117, "b": 0.252, "c": 0.201}, "volume_above_measured_percent": 9.3}, {"method": "vdW-DF3-opt2", "program": "VASP 6.6.1", "values": {"volume": 11.45, "a": 3.156, "b": 9.853, "c": 7.362}, "minus_measured": {"volume": 0.05, "a": 0.03, "b": -0.067, "c": 0.011}, "volume_above_measured_percent": 0.4}], "meta-GGAs": [{"method": "LAK", "program": "VASP 6.6.1", "values": {"volume": 11.74, "a": 3.167, "b": 10.008, "c": 7.409}, "minus_measured": {"volume": 0.34, "a": 0.041, "b": 0.088, "c": 0.058}, "volume_above_measured_percent": 3.0}, {"method": "MS2", "program": "VASP 6.6.1", "values": {"volume": 11.41, "a": 3.141, "b": 9.878, "c": 7.354}, "minus_measured": {"volume": 0.01, "a": 0.015, "b": -0.042, "c": 0.003}, "volume_above_measured_percent": 0.1}, {"method": "revTPSS", "program": "VASP 6.6.1", "values": {"volume": 11.47, "a": 3.154, "b": 9.867, "c": 7.374}, "minus_measured": {"volume": 0.07, "a": 0.028, "b": -0.053, "c": 0.023}, "volume_above_measured_percent": 0.7}, {"method": "r²SCAN", "program": "our DFT code", "values": {"volume": 11.42, "a": 3.142, "b": 9.892, "c": 7.35}, "minus_measured": {"volume": 0.02, "a": 0.016, "b": -0.028, "c": -0.001}, "volume_above_measured_percent": 0.2, "vCPU_hours": 0.069, "longest_run": "Our DFT code, r²SCAN single point with band energies (10 atoms, 96 k-points, bands at 101 k-points): 13 s on 4 vCPUs (AMD EPYC)"}, {"method": "r²SCAN", "program": "VASP 6.6.1", "values": {"volume": 11.42, "a": 3.141, "b": 9.886, "c": 7.353}, "minus_measured": {"volume": 0.02, "a": 0.015, "b": -0.034, "c": 0.002}, "volume_above_measured_percent": 0.2}, {"method": "r²SCAN+D3", "program": "our DFT code", "values": {"volume": 11.29, "a": 3.132, "b": 9.842, "c": 7.327}, "minus_measured": {"volume": -0.11, "a": 0.006, "b": -0.078, "c": -0.024}, "volume_above_measured_percent": -0.9, "vCPU_hours": 0.044, "longest_run": "Our DFT code, r²SCAN+D3 single point with band energies (10 atoms, 96 k-points, bands at 101 k-points): 10 s on 4 vCPUs (AMD EPYC)"}, {"method": "r²SCAN+D4", "program": "our DFT code", "values": {"volume": 11.33, "a": 3.135, "b": 9.854, "c": 7.335}, "minus_measured": {"volume": -0.07, "a": 0.009, "b": -0.066, "c": -0.016}, "volume_above_measured_percent": -0.6, "vCPU_hours": 0.042, "longest_run": "Our DFT code, r²SCAN+D4 single point (10 atoms, 400 k-points): 10 s on 4 vCPUs (AMD EPYC)"}, {"method": "r²SCAN+rVV10", "program": "our DFT code", "values": {"volume": 11.3, "a": 3.133, "b": 9.839, "c": 7.33}, "minus_measured": {"volume": -0.1, "a": 0.007, "b": -0.081, "c": -0.021}, "volume_above_measured_percent": -0.9, "vCPU_hours": 0.049, "longest_run": "Our DFT code, r²SCAN+rVV10 single point (10 atoms, 96 k-points, spin-polarised): 9 s on 4 vCPUs (AMD EPYC)"}, {"method": "SCAN", "program": "VASP 6.6.1", "values": {"volume": 11.33, "a": 3.131, "b": 9.874, "c": 7.33}, "minus_measured": {"volume": -0.07, "a": 0.005, "b": -0.046, "c": -0.021}, "volume_above_measured_percent": -0.6}, {"method": "r²SCAN, at 300 K with vibrations", "program": "Our DFT code; the learned potential PET-OMAD; the learned potential PET-MAD; the learned potential PET-OMat", "structure_from": "r²SCAN", "calculation": "quasi-harmonic phonons", "notes": ["Learned potentials only chose its wavevectors and screened its stability."], "values": {"volume": 11.55}, "details": {"volume": "and 11.42 without them"}, "minus_measured": {"volume": 0.15}, "vCPU_hours": 2.3, "longest_run": "Our DFT code, r²SCAN single point (20 atoms, 108 k-points): 31 s on 16 vCPUs (AMD EPYC)"}], "hybrid functionals": [{"method": "B3LYP", "program": "our DFT code", "values": {"volume": 11.75, "a": 3.158, "b": 10.067, "c": 7.392}, "minus_measured": {"volume": 0.35, "a": 0.032, "b": 0.147, "c": 0.041}, "volume_above_measured_percent": 3.1, "vCPU_hours": 0.24, "longest_run": "Our DFT code, B3LYP relaxation (10 atoms, 48 k-points, 6 steps): 28 s on 16 vCPUs (AMD EPYC)"}, {"method": "HSE06", "program": "our DFT code", "values": {"volume": 11.35, "a": 3.12, "b": 9.947, "c": 7.314}, "minus_measured": {"volume": -0.05, "a": -0.006, "b": 0.027, "c": -0.037}, "volume_above_measured_percent": -0.4, "vCPU_hours": 0.3, "longest_run": "Our DFT code, HSE06 single point with band energies (10 atoms, 96 k-points, bands at 4 k-points): 24 s on 16 vCPUs (Intel Xeon)"}, {"method": "HSE06+D3", "program": "our DFT code", "values": {"volume": 11.02, "a": 3.095, "b": 9.809, "c": 7.261}, "minus_measured": {"volume": -0.38, "a": -0.031, "b": -0.111, "c": -0.09}, "volume_above_measured_percent": -3.3, "vCPU_hours": 0.22, "longest_run": "Our DFT code, HSE06 single point with band energies (10 atoms, 96 k-points, bands at 4 k-points): 19 s on 16 vCPUs (AMD EPYC)"}, {"method": "HSEsol", "program": "our DFT code", "values": {"volume": 11.04, "a": 3.096, "b": 9.832, "c": 7.253}, "minus_measured": {"volume": -0.36, "a": -0.03, "b": -0.088, "c": -0.098}, "volume_above_measured_percent": -3.2, "vCPU_hours": 0.87, "longest_run": "Our DFT code, HSEsol relaxation (10 atoms, 48 k-points, 5 steps): 2.2 min on 16 vCPUs (AMD EPYC)"}, {"method": "PBE0", "program": "our DFT code", "values": {"volume": 11.34, "a": 3.119, "b": 9.947, "c": 7.313}, "minus_measured": {"volume": -0.06, "a": -0.007, "b": 0.027, "c": -0.038}, "volume_above_measured_percent": -0.5, "vCPU_hours": 0.38, "longest_run": "Our DFT code, PBE0 relaxation (10 atoms, 48 k-points, 5 steps): 43 s on 16 vCPUs (Intel Xeon)"}, {"method": "r²SCAN0", "program": "our DFT code", "values": {"volume": 11.17, "a": 3.101, "b": 9.883, "c": 7.286}, "minus_measured": {"volume": -0.23, "a": -0.025, "b": -0.037, "c": -0.065}, "volume_above_measured_percent": -2.0, "vCPU_hours": 0.27, "longest_run": "Our DFT code, r²SCAN0 relaxation (10 atoms, 48 k-points, 6 steps): 27 s on 16 vCPUs (AMD EPYC)"}, {"method": "r²SCANh", "program": "our DFT code", "values": {"volume": 11.31, "a": 3.124, "b": 9.893, "c": 7.322}, "minus_measured": {"volume": -0.09, "a": -0.002, "b": -0.027, "c": -0.029}, "volume_above_measured_percent": -0.7, "vCPU_hours": 0.41, "longest_run": "Our DFT code, r²SCANh relaxation (10 atoms, 48 k-points, 5 steps): 56 s on 16 vCPUs (AMD EPYC)"}]}, "without_a_value": [{"methods": ["OFR2 in VASP"], "why": "Our set-up doesn't run it."}, {"methods": ["AFQMC on the volume, on r²SCAN in our DFT code"], "why": "It ran, and gave no value of this that we count. Its report says: Volume by AFQMC: no value, since the walk, which has no constraint, lost its mean phase in this supercell, so that its energy may be off by more than its error."}]}